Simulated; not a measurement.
{"formula": "Pt2Si", "space_group": "I4/mmm", "property": "cell", "units": {"volume": "Å³ per atom", "a": "Å", "c": "Å"}, "notes": ["The measured volume is a single paper's, mostly at room temperature, and other papers' can differ from it by 1 or 2%.", "A calculated cell leaves out zero-point and thermal expansion, unless its method names them.", "The starting structure is a measured one from the Crystallography Open Database, with 3 atoms in the primitive cell.", "A method without structure_from relaxed the crystal itself. Its time sums all of its runs on this crystal, with any search of magnetic orders. A method with structure_from starts from that ground state, whose runs its time leaves out, and so does one with relaxed_again_from, which then relaxes the crystal by its own method. Runs on elements and free atoms, which many crystals share, are mostly left out too. Machines differ, so like runs' times can differ severalfold. K-points are counted before symmetry."], "measured": [{"quantity": "volume", "value": 15.49, "conditions": "at an unlisted temperature", "source": "Zeitschrift für Metallkunde 69, 524, 1978; COD 1539010"}, {"quantity": "a", "value": 3.948, "conditions": "at an unlisted temperature", "source": "Zeitschrift für Metallkunde 69, 524, 1978; COD 1539010"}, {"quantity": "c", "value": 5.963, "conditions": "at an unlisted temperature", "source": "Zeitschrift für Metallkunde 69, 524, 1978; COD 1539010"}], "calculated": {"learned potentials": [{"method": "MACE-MPA-0 (a learned potential that was trained on PBE), at its own relaxed structure and not DFT's", "program": "UPET 0.3.1; MACE 0.3.16; ASE 3.30", "calculation": "a look by learned potentials", "qualified_as": {"volume": "in space group Fm-3m"}, "values": {"volume": 15.61}, "minus_measured": {"volume": 0.12}, "vCPU_hours": 0.32, "longest_run": "The learned potentials MACE-MPA-0, PET-MAD, PET-OMat and PET-OMATPES, relaxation in each (22 atoms): 38 s on 4 vCPUs (AMD EPYC)", "time_is_shared_with": ["PET-MAD", "PET-OMATPES", "PET-OMat"]}, {"method": "PET-MAD (a learned potential that was trained on r²SCAN), at its own relaxed structure and not DFT's", "program": "UPET 0.3.1; MACE 0.3.16; ASE 3.30", "calculation": "a look by learned potentials", "values": {"volume": 15.45}, "minus_measured": {"volume": -0.04}, "vCPU_hours": 0.32, "longest_run": "The learned potentials MACE-MPA-0, PET-MAD, PET-OMat and PET-OMATPES, relaxation in each (22 atoms): 38 s on 4 vCPUs (AMD EPYC)", "time_is_shared_with": ["PET-OMATPES", "PET-OMat", "MACE-MPA-0"]}, {"method": "PET-OMat (a learned potential that was trained on PBE), at its own relaxed structure and not DFT's", "program": "UPET 0.3.1; MACE 0.3.16; ASE 3.30", "calculation": "a look by learned potentials", "values": {"volume": 15.74}, "minus_measured": {"volume": 0.25}, "vCPU_hours": 0.32, "longest_run": "The learned potentials MACE-MPA-0, PET-MAD, PET-OMat and PET-OMATPES, relaxation in each (22 atoms): 38 s on 4 vCPUs (AMD EPYC)", "time_is_shared_with": ["PET-MAD", "PET-OMATPES", "MACE-MPA-0"]}, {"method": "PET-OMATPES (a learned potential that was trained on r²SCAN), at its own relaxed structure and not DFT's", "program": "UPET 0.3.1; MACE 0.3.16; ASE 3.30", "calculation": "a look by learned potentials", "values": {"volume": 15.58}, "minus_measured": {"volume": 0.09}, "vCPU_hours": 0.32, "longest_run": "The learned potentials MACE-MPA-0, PET-MAD, PET-OMat and PET-OMATPES, relaxation in each (22 atoms): 38 s on 4 vCPUs (AMD EPYC)", "time_is_shared_with": ["PET-MAD", "PET-OMat", "MACE-MPA-0"]}], "the local density approximation": [{"method": "LDA", "program": "our DFT code", "values": {"volume": 15.01, "a": 3.907, "c": 5.9}, "minus_measured": {"volume": -0.48, "a": -0.041, "c": -0.063}, "volume_above_measured_percent": -3.1, "vCPU_hours": 0.033, "longest_run": "Our DFT code, LDA relaxation (3 atoms, 17×17×17 k-mesh, 8 steps): 10 s on 4 vCPUs (AMD EPYC)"}], "GGAs": [{"method": "AM05", "program": "VASP 6.6.1", "values": {"volume": 15.21, "a": 3.926, "c": 5.919}, "minus_measured": {"volume": -0.28, "a": -0.022, "c": -0.044}, "volume_above_measured_percent": -1.8}, {"method": "BLYP", "program": "our DFT code", "values": {"volume": 16.64, "a": 4.02, "c": 6.177}, "minus_measured": {"volume": 1.15, "a": 0.072, "c": 0.214}, "volume_above_measured_percent": 7.4, "vCPU_hours": 0.072, "longest_run": "Our DFT code, BLYP relaxation (3 atoms, 17×17×17 k-mesh, 6 steps): 39 s on 4 vCPUs (Intel Xeon)"}, {"method": "PBE", "program": "VASP 6.6.1", "values": {"volume": 15.8, "a": 3.973, "c": 6.006}, "minus_measured": {"volume": 0.31, "a": 0.025, "c": 0.043}, "volume_above_measured_percent": 2.0}, {"method": "PBE", "program": "our DFT code", "values": {"volume": 15.8, "a": 3.972, "c": 6.009}, "minus_measured": {"volume": 0.31, "a": 0.024, "c": 0.046}, "volume_above_measured_percent": 2.0, "vCPU_hours": 0.04, "longest_run": "Our DFT code, PBE relaxation (3 atoms, 17×17×17 k-mesh, 7 steps): 11 s on 4 vCPUs (AMD EPYC)"}, {"method": "PBEsol", "program": "our DFT code", "values": {"volume": 15.29, "a": 3.932, "c": 5.934}, "minus_measured": {"volume": -0.2, "a": -0.016, "c": -0.029}, "volume_above_measured_percent": -1.3, "vCPU_hours": 0.033, "longest_run": "Our DFT code, PBEsol relaxation (3 atoms, 17×17×17 k-mesh, 7 steps): 10 s on 4 vCPUs (AMD EPYC)"}, {"method": "PBEsol", "program": "VASP 6.6.1", "values": {"volume": 15.29, "a": 3.932, "c": 5.935}, "minus_measured": {"volume": -0.2, "a": -0.016, "c": -0.028}, "volume_above_measured_percent": -1.3}, {"method": "revPBE", "program": "our DFT code", "values": {"volume": 15.98, "a": 3.986, "c": 6.036}, "minus_measured": {"volume": 0.49, "a": 0.038, "c": 0.073}, "volume_above_measured_percent": 3.2, "vCPU_hours": 0.058, "longest_run": "Our DFT code, revPBE relaxation (3 atoms, 17×17×17 k-mesh, 7 steps): 32 s on 4 vCPUs (Intel Xeon)"}, {"method": "RPBE", "program": "our DFT code", "values": {"volume": 16.05, "a": 3.991, "c": 6.046}, "minus_measured": {"volume": 0.56, "a": 0.043, "c": 0.083}, "volume_above_measured_percent": 3.6, "vCPU_hours": 0.038, "longest_run": "Our DFT code, RPBE relaxation (3 atoms, 17×17×17 k-mesh, 7 steps): 10 s on 4 vCPUs (AMD EPYC)"}], "GGAs with dispersion forces": [{"method": "BEEF-vdW", "program": "VASP 6.6.1", "values": {"volume": 15.99, "a": 3.99, "c": 6.027}, "minus_measured": {"volume": 0.5, "a": 0.042, "c": 0.064}, "volume_above_measured_percent": 3.2}, {"method": "optB86b-vdW", "program": "VASP 6.6.1", "values": {"volume": 15.6, "a": 3.954, "c": 5.985}, "minus_measured": {"volume": 0.11, "a": 0.006, "c": 0.022}, "volume_above_measured_percent": 0.7}, {"method": "optB88-vdW", "program": "VASP 6.6.1", "values": {"volume": 15.9, "a": 3.973, "c": 6.045}, "minus_measured": {"volume": 0.41, "a": 0.025, "c": 0.082}, "volume_above_measured_percent": 2.7}, {"method": "PBE+D3", "program": "our DFT code", "values": {"volume": 15.31, "a": 3.938, "c": 5.922}, "minus_measured": {"volume": -0.18, "a": -0.01, "c": -0.041}, "volume_above_measured_percent": -1.2, "vCPU_hours": 0.032, "longest_run": "Our DFT code, PBE+D3 relaxation (3 atoms, 17×17×17 k-mesh, 7 steps): 9 s on 4 vCPUs (AMD EPYC)"}, {"method": "rev-vdW-DF2", "program": "VASP 6.6.1", "values": {"volume": 15.63, "a": 3.956, "c": 5.992}, "minus_measured": {"volume": 0.14, "a": 0.008, "c": 0.029}, "volume_above_measured_percent": 0.9}, {"method": "revPBE+D3", "program": "our DFT code", "values": {"volume": 15.04, "a": 3.921, "c": 5.873}, "minus_measured": {"volume": -0.45, "a": -0.027, "c": -0.09}, "volume_above_measured_percent": -2.9, "vCPU_hours": 0.036, "longest_run": "Our DFT code, revPBE+D3 relaxation (3 atoms, 17×17×17 k-mesh, 7 steps): 11 s on 4 vCPUs (AMD EPYC)"}, {"method": "rVV10", "program": "VASP 6.6.1", "values": {"volume": 16.26, "a": 4.006, "c": 6.079}, "minus_measured": {"volume": 0.77, "a": 0.058, "c": 0.116}, "volume_above_measured_percent": 5.0}, {"method": "vdW-DF-cx", "program": "VASP 6.6.1", "values": {"volume": 15.41, "a": 3.941, "c": 5.954}, "minus_measured": {"volume": -0.08, "a": -0.007, "c": -0.009}, "volume_above_measured_percent": -0.5}, {"method": "vdW-DF2", "program": "VASP 6.6.1", "values": {"volume": 17.22, "a": 4.063, "c": 6.259}, "minus_measured": {"volume": 1.73, "a": 0.115, "c": 0.296}, "volume_above_measured_percent": 11.2}, {"method": "vdW-DF3-opt2", "program": "VASP 6.6.1", "values": {"volume": 15.59, "a": 3.952, "c": 5.986}, "minus_measured": {"volume": 0.1, "a": 0.004, "c": 0.023}, "volume_above_measured_percent": 0.6}], "meta-GGAs": [{"method": "LAK", "program": "VASP 6.6.1", "values": {"volume": 15.86, "a": 3.982, "c": 6.001}, "minus_measured": {"volume": 0.37, "a": 0.034, "c": 0.038}, "volume_above_measured_percent": 2.4}, {"method": "MS2", "program": "VASP 6.6.1", "values": {"volume": 15.19, "a": 3.926, "c": 5.916}, "minus_measured": {"volume": -0.3, "a": -0.022, "c": -0.047}, "volume_above_measured_percent": -1.9}, {"method": "OFR2", "program": "VASP 6.6.1", "values": {"volume": 15.34, "a": 3.929, "c": 5.96}, "minus_measured": {"volume": -0.15, "a": -0.019, "c": -0.003}, "volume_above_measured_percent": -1.0}, {"method": "revTPSS", "program": "VASP 6.6.1", "values": {"volume": 15.25, "a": 3.933, "c": 5.918}, "minus_measured": {"volume": -0.24, "a": -0.015, "c": -0.045}, "volume_above_measured_percent": -1.5}, {"method": "r²SCAN", "program": "our DFT code", "values": {"volume": 15.44, "a": 3.945, "c": 5.952}, "minus_measured": {"volume": -0.05, "a": -0.003, "c": -0.011}, "volume_above_measured_percent": -0.3, "vCPU_hours": 0.081, "longest_run": "Our DFT code, r²SCAN single point with density of states (3 atoms, 15×15×15 k-mesh): 11 s on 4 vCPUs (AMD EPYC)"}, {"method": "r²SCAN", "program": "VASP 6.6.1", "values": {"volume": 15.43, "a": 3.945, "c": 5.949}, "minus_measured": {"volume": -0.06, "a": -0.003, "c": -0.014}, "volume_above_measured_percent": -0.4}, {"method": "r²SCAN", "program": "ABINIT 10.8.3", "values": {"volume": 15.5, "a": 3.953, "c": 5.95}, "minus_measured": {"volume": 0.01, "a": 0.005, "c": -0.013}, "volume_above_measured_percent": 0.0}, {"method": "r²SCAN+D3", "program": "our DFT code", "values": {"volume": 15.23, "a": 3.931, "c": 5.914}, "minus_measured": {"volume": -0.26, "a": -0.017, "c": -0.049}, "volume_above_measured_percent": -1.7, "vCPU_hours": 0.061, "longest_run": "Our DFT code, r²SCAN+D3 relaxation (3 atoms, 17×17×17 k-mesh, 6 steps): 8 s on 16 vCPUs (Intel Xeon)"}, {"method": "r²SCAN+D4", "program": "our DFT code", "values": {"volume": 15.32, "a": 3.937, "c": 5.93}, "minus_measured": {"volume": -0.17, "a": -0.011, "c": -0.033}, "volume_above_measured_percent": -1.1, "vCPU_hours": 0.061, "longest_run": "Our DFT code, r²SCAN+D4 relaxation (3 atoms, 17×17×17 k-mesh, 6 steps): 8 s on 16 vCPUs (AMD EPYC)"}, {"method": "r²SCAN+rVV10", "program": "our DFT code", "values": {"volume": 15.3, "a": 3.936, "c": 5.928}, "minus_measured": {"volume": -0.19, "a": -0.012, "c": -0.035}, "volume_above_measured_percent": -1.2, "vCPU_hours": 0.054, "longest_run": "Our DFT code, r²SCAN+rVV10 relaxation (3 atoms, 800 k-points, 8 steps): 5 s on 4 vCPUs (AMD EPYC)"}, {"method": "r²SCAN-L", "program": "VASP 6.6.1", "values": {"volume": 15.77, "a": 3.965, "c": 6.019}, "minus_measured": {"volume": 0.28, "a": 0.017, "c": 0.056}, "volume_above_measured_percent": 1.8}, {"method": "SCAN", "program": "VASP 6.6.1", "values": {"volume": 15.04, "a": 3.91, "c": 5.903}, "minus_measured": {"volume": -0.45, "a": -0.038, "c": -0.06}, "volume_above_measured_percent": -2.9}], "hybrid functionals": [{"method": "B3LYP", "program": "our DFT code", "values": {"volume": 16.01, "a": 4, "c": 6.003}, "minus_measured": {"volume": 0.52, "a": 0.052, "c": 0.04}, "volume_above_measured_percent": 3.3, "vCPU_hours": 1.4, "longest_run": "Our DFT code, B3LYP relaxation (3 atoms, 8×8×8 k-mesh, 5 steps): 2.1 min on 16 vCPUs (Intel Xeon)"}, {"method": "HSE06", "program": "our DFT code", "values": {"volume": 15.3, "a": 3.945, "c": 5.899}, "minus_measured": {"volume": -0.19, "a": -0.003, "c": -0.064}, "volume_above_measured_percent": -1.3, "vCPU_hours": 0.93, "longest_run": "Our DFT code, HSE06 relaxation (3 atoms, 8×8×8 k-mesh, 4 steps): 81 s on 16 vCPUs (Intel Xeon)"}, {"method": "HSE06", "program": "VASP 6.6.1", "values": {"volume": 15.35, "a": 3.933, "c": 5.955}, "minus_measured": {"volume": -0.14, "a": -0.015, "c": -0.008}, "volume_above_measured_percent": -0.9}, {"method": "HSE06+D3", "program": "our DFT code", "values": {"volume": 14.75, "a": 3.901, "c": 5.815}, "minus_measured": {"volume": -0.74, "a": -0.047, "c": -0.148}, "volume_above_measured_percent": -4.8, "vCPU_hours": 0.83, "longest_run": "Our DFT code, HSE06+D3 relaxation (3 atoms, 8×8×8 k-mesh, 5 steps): 90 s on 16 vCPUs (AMD EPYC)"}, {"method": "HSEsol", "program": "our DFT code", "values": {"volume": 15.01, "a": 3.92, "c": 5.861}, "minus_measured": {"volume": -0.48, "a": -0.028, "c": -0.102}, "volume_above_measured_percent": -3.1, "vCPU_hours": 0.89, "longest_run": "Our DFT code, HSEsol relaxation (3 atoms, 8×8×8 k-mesh, 5 steps): 2.1 min on 16 vCPUs (Intel Xeon)"}, {"method": "PBE0", "program": "our DFT code", "values": {"volume": 15.3, "a": 3.949, "c": 5.886}, "minus_measured": {"volume": -0.19, "a": 0.001, "c": -0.077}, "volume_above_measured_percent": -1.3, "vCPU_hours": 0.76, "longest_run": "Our DFT code, PBE0 relaxation (3 atoms, 8×8×8 k-mesh, 5 steps): 69 s on 16 vCPUs (AMD EPYC)"}, {"method": "r²SCAN0", "program": "our DFT code", "values": {"volume": 15.09, "a": 3.932, "c": 5.858}, "minus_measured": {"volume": -0.4, "a": -0.016, "c": -0.105}, "volume_above_measured_percent": -2.6, "vCPU_hours": 0.82, "longest_run": "Our DFT code, r²SCAN0 single point (3 atoms, 8×8×8 k-mesh, spin-polarised): 63 s on 16 vCPUs (AMD EPYC)"}, {"method": "r²SCANh", "program": "our DFT code", "values": {"volume": 15.28, "a": 3.944, "c": 5.895}, "minus_measured": {"volume": -0.21, "a": -0.004, "c": -0.068}, "volume_above_measured_percent": -1.3, "vCPU_hours": 0.95, "longest_run": "Our DFT code, r²SCANh relaxation (3 atoms, 8×8×8 k-mesh, 5 steps): 84 s on 16 vCPUs (AMD EPYC)"}]}}